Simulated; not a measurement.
{"formula": "InBr3", "space_group": "C2/m", "property": "formation and cohesive energy", "units": {"formation energy": "eV per atom", "cohesive energy": "eV per atom"}, "notes": ["A measured enthalpy of formation is usually for about 298 K, and from the elements in their standard states. It includes zero-point motion and the heat that the compound and its elements take up from 0 K, which a calculated formation energy leaves out.", "The measured volume is a single paper's, mostly at room temperature, and other papers' can differ from it by 1 or 2%.", "The starting structure is a measured one from the Crystallography Open Database, with 8 atoms in the primitive cell.", "A method without structure_from relaxed the crystal itself. Its time sums all of its runs on this crystal, with any search of magnetic orders. A method with structure_from starts from that ground state, whose runs its time leaves out, and so does one with relaxed_again_from, which then relaxes the crystal by its own method. Runs on elements and free atoms, which many crystals share, are mostly left out too. Machines differ, so like runs' times can differ severalfold. K-points are counted before symmetry."], "caution": "Some of these results are doubtful; see the notes after them.", "measured": [{"quantity": "enthalpy of formation", "value": -1.111, "conditions": "at 298 K, taken here to be of the form with space group C2/m", "source": "quoted by Wikipedia", "remark": "Measured enthalpies take bromine as liquid, and the calculation as solid."}, {"quantity": "cohesive energy", "value": 2.6, "conditions": "as an enthalpy, which we made from the first enthalpy of formation above and the elements' measured enthalpies of atomisation at 298 K", "source": "for the elements, McBride et al., NASA Glenn Coefficients for Calculating Thermodynamic Properties of Individual Species, 2002; Cox et al., CODATA Key Values for Thermodynamics, 1989", "remark": "Vibrations, and the free atoms' spin–orbit coupling, usually put such a value below the cohesive energy that is calculated without them, most of all with light or with heavy elements."}], "calculated": {"learned potentials": [{"method": "MACE-MPA-0 (a learned potential that was trained on PBE), at its own relaxed structure and not DFT's", "program": "UPET 0.3.1; MACE 0.3.16; ASE 3.30", "values": {"formation energy": -0.845}, "minus_measured": {"formation energy": 0.266}, "vCPU_hours": 0.3, "longest_run": "The learned potentials MACE-MPA-0, PET-MAD, PET-OMat and PET-OMATPES, relaxation in each (36 atoms): 63 s on 4 vCPUs (AMD EPYC)", "time_is_shared_with": ["PET-MAD", "PET-OMATPES", "PET-OMat"]}, {"method": "PET-MAD (a learned potential that was trained on r²SCAN), at its own relaxed structure and not DFT's", "program": "UPET 0.3.1; MACE 0.3.16; ASE 3.30", "values": {"formation energy": -1.017}, "minus_measured": {"formation energy": 0.094}, "vCPU_hours": 0.3, "longest_run": "The learned potentials MACE-MPA-0, PET-MAD, PET-OMat and PET-OMATPES, relaxation in each (36 atoms): 63 s on 4 vCPUs (AMD EPYC)", "time_is_shared_with": ["PET-OMATPES", "PET-OMat", "MACE-MPA-0"]}, {"method": "PET-OMat (a learned potential that was trained on PBE), at its own relaxed structure and not DFT's", "program": "UPET 0.3.1; MACE 0.3.16; ASE 3.30", "values": {"formation energy": -0.852}, "minus_measured": {"formation energy": 0.259}, "vCPU_hours": 0.3, "longest_run": "The learned potentials MACE-MPA-0, PET-MAD, PET-OMat and PET-OMATPES, relaxation in each (36 atoms): 63 s on 4 vCPUs (AMD EPYC)", "time_is_shared_with": ["PET-MAD", "PET-OMATPES", "MACE-MPA-0"]}, {"method": "PET-OMATPES (a learned potential that was trained on r²SCAN), at its own relaxed structure and not DFT's", "program": "UPET 0.3.1; MACE 0.3.16; ASE 3.30", "values": {"formation energy": -1.025}, "minus_measured": {"formation energy": 0.086}, "vCPU_hours": 0.3, "longest_run": "The learned potentials MACE-MPA-0, PET-MAD, PET-OMat and PET-OMATPES, relaxation in each (36 atoms): 63 s on 4 vCPUs (AMD EPYC)", "time_is_shared_with": ["PET-MAD", "PET-OMat", "MACE-MPA-0"]}], "the local density approximation": [{"method": "LDA", "program": "our DFT code", "notes": ["Its PAW files were made for PBE, and in tests two programs' LDA formation energies typically differed by 0.01 eV per atom, and by 0.02 in oxides."], "values": {"formation energy": -0.803}, "minus_measured": {"formation energy": 0.308}, "volume_above_measured_percent": -3.9, "vCPU_hours": 0.074, "longest_run": "Our DFT code, LDA relaxation (8 atoms, 36 k-points, 7 steps): 15 s on 4 vCPUs (AMD EPYC)"}], "GGAs": [{"method": "AM05", "program": "VASP 6.6.1", "caution": "Some of these results are doubtful; see the notes after them.", "values": {"formation energy": -0.836}, "minus_measured": {"formation energy": 0.275}, "volume_above_measured_percent": 72.2}, {"method": "BLYP", "program": "our DFT code", "caution": "Some of these results are doubtful; see the notes after them.", "values": {"formation energy": -0.839}, "minus_measured": {"formation energy": 0.272}, "volume_above_measured_percent": 108.1, "vCPU_hours": 0.2, "longest_run": "Our DFT code, BLYP relaxation (8 atoms, 32 k-points, 29 steps): 82 s on 4 vCPUs (AMD EPYC)"}, {"method": "PBE", "program": "VASP 6.6.1", "caution": "Some of these results are doubtful; see the notes after them.", "values": {"formation energy": -0.843}, "minus_measured": {"formation energy": 0.268}, "volume_above_measured_percent": 24.5}, {"method": "PBE", "program": "our DFT code", "caution": "Some of these results are doubtful; see the notes after them.", "values": {"formation energy": -0.844}, "minus_measured": {"formation energy": 0.267}, "volume_above_measured_percent": 24.9, "vCPU_hours": 0.081, "longest_run": "Our DFT code, PBE relaxation (8 atoms, 32 k-points, 9 steps): 21 s on 4 vCPUs (AMD EPYC)"}, {"method": "PBEsol", "program": "our DFT code", "values": {"formation energy": -0.828}, "minus_measured": {"formation energy": 0.283}, "volume_above_measured_percent": 7.7, "vCPU_hours": 0.072, "longest_run": "Our DFT code, PBEsol relaxation (8 atoms, 32 k-points, 7 steps): 17 s on 4 vCPUs (AMD EPYC)"}, {"method": "PBEsol", "program": "VASP 6.6.1", "values": {"formation energy": -0.829}, "minus_measured": {"formation energy": 0.282}, "volume_above_measured_percent": 7.5}, {"method": "revPBE", "program": "our DFT code", "caution": "Some of these results are doubtful; see the notes after them.", "values": {"formation energy": -0.842}, "minus_measured": {"formation energy": 0.269}, "volume_above_measured_percent": 54.7, "vCPU_hours": 0.14, "longest_run": "Our DFT code, revPBE relaxation (8 atoms, 32 k-points, 16 steps): 40 s on 4 vCPUs (AMD EPYC)"}, {"method": "RPBE", "program": "our DFT code", "caution": "Some of these results are doubtful; see the notes after them.", "values": {"formation energy": -0.84}, "minus_measured": {"formation energy": 0.271}, "volume_above_measured_percent": 41.9, "vCPU_hours": 0.11, "longest_run": "Our DFT code, RPBE relaxation (8 atoms, 32 k-points, 12 steps): 31 s on 4 vCPUs (AMD EPYC)"}], "GGAs with dispersion forces": [{"method": "BEEF-vdW", "program": "VASP 6.6.1", "values": {"formation energy": -0.848}, "minus_measured": {"formation energy": 0.263}, "volume_above_measured_percent": 16.1}, {"method": "optB86b-vdW", "program": "VASP 6.6.1", "values": {"formation energy": -0.826}, "minus_measured": {"formation energy": 0.285}, "volume_above_measured_percent": 3.0}, {"method": "optB88-vdW", "program": "VASP 6.6.1", "values": {"formation energy": -0.83}, "minus_measured": {"formation energy": 0.281}, "volume_above_measured_percent": 4.2}, {"method": "PBE+D3", "program": "our DFT code", "values": {"formation energy": -0.829}, "minus_measured": {"formation energy": 0.282}, "volume_above_measured_percent": 4.0, "vCPU_hours": 0.06, "longest_run": "Our DFT code, PBE+D3 relaxation (8 atoms, 32 k-points, 6 steps): 14 s on 4 vCPUs (AMD EPYC)"}, {"method": "rev-vdW-DF2", "program": "VASP 6.6.1", "values": {"formation energy": -0.822}, "minus_measured": {"formation energy": 0.289}, "volume_above_measured_percent": 3.5}, {"method": "revPBE+D3", "program": "our DFT code", "values": {"formation energy": -0.837}, "minus_measured": {"formation energy": 0.274}, "volume_above_measured_percent": 1.7, "vCPU_hours": 0.064, "longest_run": "Our DFT code, revPBE+D3 single point with band energies (8 atoms, 36 k-points, bands at 97 k-points): 18 s on 4 vCPUs (AMD EPYC)"}, {"method": "rVV10", "program": "VASP 6.6.1", "values": {"formation energy": -0.79}, "minus_measured": {"formation energy": 0.321}, "volume_above_measured_percent": 4.7}, {"method": "vdW-DF-cx", "program": "VASP 6.6.1", "values": {"formation energy": -0.825}, "minus_measured": {"formation energy": 0.286}, "volume_above_measured_percent": 3.6}, {"method": "vdW-DF2", "program": "VASP 6.6.1", "values": {"formation energy": -0.798}, "minus_measured": {"formation energy": 0.313}, "volume_above_measured_percent": 14.4}, {"method": "vdW-DF3-opt2", "program": "VASP 6.6.1", "values": {"formation energy": -0.816}, "minus_measured": {"formation energy": 0.295}, "volume_above_measured_percent": 1.8}, {"method": "BEEF-vdW, with its ensemble's spread", "program": "VASP 6.6.1", "relaxed_again_from": "r²SCAN+rVV10", "uncertainty_of_the_calculation": {"formation energy": 0.07}, "values": {"formation energy": -0.848}, "minus_measured": {"formation energy": 0.263}}], "meta-GGAs": [{"method": "LAK", "program": "VASP 6.6.1", "values": {"formation energy": -1.035}, "minus_measured": {"formation energy": 0.076}, "volume_above_measured_percent": 7.5}, {"method": "MS2", "program": "VASP 6.6.1", "values": {"formation energy": -0.881}, "minus_measured": {"formation energy": 0.23}, "volume_above_measured_percent": 11.9}, {"method": "revTPSS", "program": "VASP 6.6.1", "notes": ["In our tests this functional took one or more elements, which it isn't run on, to energies that seem too low by over 0.1 eV per atom. A compound could do the same."], "caution": "Some of these results are doubtful; see the notes after them.", "values": {"formation energy": -0.89}, "minus_measured": {"formation energy": 0.221}, "volume_above_measured_percent": 33.1}, {"method": "r²SCAN", "program": "our DFT code", "values": {"formation energy": -1.024, "cohesive energy": 2.62}, "minus_measured": {"formation energy": 0.087, "cohesive energy": 0.02}, "volume_above_measured_percent": 9.2, "vCPU_hours": 0.093, "longest_run": "Our DFT code, r²SCAN single point with band energies (8 atoms, 32 k-points, bands at 68 k-points): 20 s on 4 vCPUs (AMD EPYC)"}, {"method": "r²SCAN", "program": "VASP 6.6.1", "values": {"formation energy": -1.025, "cohesive energy": 2.61}, "minus_measured": {"formation energy": 0.086, "cohesive energy": 0.01}, "volume_above_measured_percent": 9.1}, {"method": "r²SCAN", "program": "ABINIT 10.8.3", "values": {"formation energy": -1.023}, "minus_measured": {"formation energy": 0.088}, "volume_above_measured_percent": 9.1}, {"method": "r²SCAN+D3", "program": "our DFT code", "values": {"formation energy": -1.015}, "minus_measured": {"formation energy": 0.096}, "volume_above_measured_percent": 3.3, "vCPU_hours": 0.092, "longest_run": "Our DFT code, r²SCAN+D3 relaxation (8 atoms, 32 k-points, 6 steps): 18 s on 4 vCPUs (AMD EPYC)"}, {"method": "r²SCAN+D4", "program": "our DFT code", "values": {"formation energy": -1.018}, "minus_measured": {"formation energy": 0.093}, "volume_above_measured_percent": 4.5, "vCPU_hours": 0.068, "longest_run": "Our DFT code, r²SCAN+D4 relaxation (8 atoms, 32 k-points, 7 steps): 18 s on 4 vCPUs (AMD EPYC)"}, {"method": "r²SCAN+rVV10", "program": "our DFT code", "values": {"formation energy": -1.007, "cohesive energy": 2.78}, "minus_measured": {"formation energy": 0.104, "cohesive energy": 0.18}, "volume_above_measured_percent": 2.0, "vCPU_hours": 0.093, "longest_run": "Our DFT code, r²SCAN+rVV10 relaxation (8 atoms, 32 k-points, 7 steps): 21 s on 4 vCPUs (AMD EPYC)"}, {"method": "SCAN", "program": "VASP 6.6.1", "values": {"formation energy": -0.968}, "minus_measured": {"formation energy": 0.143}, "volume_above_measured_percent": 6.7}], "hybrid functionals": [{"method": "B3LYP", "program": "our DFT code", "caution": "Some of these results are doubtful; see the notes after them.", "values": {"formation energy": -0.954}, "minus_measured": {"formation energy": 0.157}, "volume_above_measured_percent": 86.5, "vCPU_hours": 0.73, "longest_run": "Our DFT code, B3LYP relaxation (8 atoms, 18 k-points, 21 steps): 1.7 min on 16 vCPUs (Intel Xeon)"}, {"method": "HSE06", "program": "our DFT code", "caution": "Some of these results are doubtful; see the notes after them.", "values": {"formation energy": -0.969}, "minus_measured": {"formation energy": 0.142}, "volume_above_measured_percent": 20.9, "vCPU_hours": 0.29, "longest_run": "Our DFT code, r²SCAN single point with band energies (8 atoms, 32 k-points, bands at 83 k-points): 30 s on 4 vCPUs (AMD EPYC)"}, {"method": "HSE06", "program": "VASP 6.6.1", "caution": "Some of these results are doubtful; see the notes after them.", "values": {"formation energy": -0.976}, "minus_measured": {"formation energy": 0.135}, "volume_above_measured_percent": 22.0}, {"method": "HSE06+D3", "program": "our DFT code", "values": {"formation energy": -0.95}, "minus_measured": {"formation energy": 0.161}, "volume_above_measured_percent": -0.4, "vCPU_hours": 0.21, "longest_run": "Our DFT code, r²SCAN+rVV10 relaxation (8 atoms, 32 k-points, 7 steps): 21 s on 4 vCPUs (AMD EPYC)"}, {"method": "HSEsol", "program": "our DFT code", "values": {"formation energy": -0.967}, "minus_measured": {"formation energy": 0.144}, "volume_above_measured_percent": 8.2, "vCPU_hours": 2.0, "longest_run": "Our DFT code, HSEsol relaxation (8 atoms, 18 k-points, 8 steps): 6.3 min on 16 vCPUs (Intel Xeon)"}, {"method": "PBE0", "program": "our DFT code", "caution": "Some of these results are doubtful; see the notes after them.", "values": {"formation energy": -0.982}, "minus_measured": {"formation energy": 0.129}, "volume_above_measured_percent": 20.8, "vCPU_hours": 0.49, "longest_run": "Our DFT code, PBE0 relaxation (8 atoms, 18 k-points, 8 steps): 45 s on 16 vCPUs (Intel Xeon)"}, {"method": "r²SCAN0", "program": "our DFT code", "values": {"formation energy": -1.093}, "minus_measured": {"formation energy": 0.018}, "volume_above_measured_percent": 8.3, "vCPU_hours": 0.23, "longest_run": "Our DFT code, r²SCAN single point with band energies (8 atoms, 32 k-points, bands at 68 k-points): 20 s on 4 vCPUs (AMD EPYC)"}, {"method": "r²SCANh", "program": "our DFT code", "values": {"formation energy": -1.055}, "minus_measured": {"formation energy": 0.056}, "volume_above_measured_percent": 9.0, "vCPU_hours": 0.23, "longest_run": "Our DFT code, r²SCAN single point with band energies (8 atoms, 32 k-points, bands at 64 k-points): 20 s on 4 vCPUs (AMD EPYC)"}], "the RPA": [{"method": "RPA", "program": "VASP 6.6.1", "structure_from": "r²SCAN+rVV10", "uncertainty_of_the_calculation": {"formation energy": 0.03, "cohesive energy": 0.05}, "notes": ["The RPA's orbitals, r²SCAN's and not PBEsol's, were chosen here partly because they matched measured energies and volumes slightly better, in tests that may have included this crystal."], "values": {"formation energy": -0.99, "cohesive energy": 2.48}, "minus_measured": {"formation energy": 0.12, "cohesive energy": -0.12}}], "quantum Monte Carlo and coupled clusters": [{"method": "AFQMC", "program": "Our DFT code; VASP 6.6.1", "structure_from": "r²SCAN+rVV10", "uncertainty_of_the_calculation": {"cohesive energy": 0.11}, "notes": ["Our DFT code calculated the energy by auxiliary-field quantum Monte Carlo (AFQMC) for the structure that r²SCAN+rVV10 relaxed, in a supercell of 8 atoms at one k-point, with a basis made from PBEsol's orbitals. VASP carried it to the infinite crystal by the random-phase approximation (RPA) on Hartree–Fock orbitals."], "values": {"cohesive energy": 2.73}, "minus_measured": {"cohesive energy": 0.13}}, {"method": "diffusion Monte Carlo", "program": "QMCPACK 4.4.0; Quantum ESPRESSO 7.5", "structure_from": "r²SCAN+rVV10", "uncertainty_of_the_calculation": {"cohesive energy": 0.07}, "notes": ["In our tests, compounds of Ga, Ge, In, Sn, Pb and Bi, whose pseudopotentials have the outer d shell in the core, were bound from 0.5 eV too strongly to 1.2 too weakly for each such atom, so the cohesive energy of InBr₃ may be off by up to 0.30 eV per atom, beyond its error.", "Spin–orbit coupling, which is left out, lowers the free atoms by about 0.17 eV per atom, by measured or calculated levels, so the cohesive energy of InBr₃ is too high by up to about that much, here and in a functional alike."], "values": {"cohesive energy": 2.67}, "minus_measured": {"cohesive energy": 0.07}}]}, "without_a_value": [{"methods": ["r²SCAN-L in VASP"], "why": "Our set-up doesn't run it."}, {"methods": ["OFR2 in VASP"], "why": "Our set-up doesn't run it."}], "notes_on_the_results": {"notes_on_several_methods": [{"methods": ["AM05", "BLYP", "revPBE", "revTPSS", "B3LYP"], "note": "Its relaxation moved far from the starting structure, so its bonding may differ from the real crystal's."}, {"methods": ["AM05", "BLYP", "PBE", "revPBE", "RPBE", "revTPSS", "B3LYP", "HSE06", "PBE0"], "note": "Its layers, chains or molecules are all but unbound in this functional, so its volume probably depends on where the relaxation stopped."}, {"methods": ["PBE+D3", "revPBE+D3", "rVV10", "r²SCAN+D3", "r²SCAN+D4", "HSE06+D3"], "note": "Its formation energy is from fcc In (space group Fm-3m, not its usual form) and solid Br₂ (space group Cmce)."}]}}